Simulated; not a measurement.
{"formula": "Se", "space_group": "P3_221", "property": "cell", "units": {"volume": "Å³ per atom", "a": "Å", "c": "Å"}, "notes": ["The measured volume is a single paper's, mostly at room temperature, and other papers' can differ from it by 1 or 2%.", "A calculated cell leaves out zero-point and thermal expansion, unless its method names them.", "The starting structure is a measured one from the Crystallography Open Database, with 3 atoms in the primitive cell.", "A method without structure_from relaxed the crystal itself. Its time sums all of its runs on this crystal, with any search of magnetic orders. A method with structure_from starts from that ground state, whose runs its time leaves out, and so does one with relaxed_again_from, which then relaxes the crystal by its own method. Runs on elements and free atoms, which many crystals share, are mostly left out too. Machines differ, so like runs' times can differ severalfold. K-points are counted before symmetry."], "caution": "Some of these results are doubtful; see the notes after them.", "measured": [{"quantity": "volume", "value": 27.1, "conditions": "at an unlisted temperature", "source": "Wyckoff, Crystal Structures, volume 1, 1963; COD 9008579"}, {"quantity": "a", "value": 4.355, "conditions": "at an unlisted temperature", "source": "Wyckoff, Crystal Structures, volume 1, 1963; COD 9008579"}, {"quantity": "c", "value": 4.949, "conditions": "at an unlisted temperature", "source": "Wyckoff, Crystal Structures, volume 1, 1963; COD 9008579"}], "calculated": {"the local density approximation": [{"method": "LDA", "program": "dft", "values": {"volume": 23.01, "a": 3.945, "c": 5.121}, "minus_measured": {"volume": -4.09, "a": -0.41, "c": 0.172}, "volume_above_measured_percent": -15.1, "vCPU_hours": 0.09, "longest_run": "LDA relaxation (3 atoms, 800 k-points, 6 steps): 28 s on 4 vCPUs (Intel Xeon)"}], "GGAs": [{"method": "BLYP", "program": "dft", "caution": "Some of these results are doubtful; see the notes after them.", "values": {"volume": 118.67}, "minus_measured": {"volume": 91.57}, "volume_above_measured_percent": 338.0, "vCPU_hours": 0.21, "longest_run": "BLYP relaxation (3 atoms, 180 k-points, 12 steps): 81 s on 4 vCPUs (Intel Xeon)"}, {"method": "PBE", "program": "dft", "values": {"volume": 29.88, "a": 4.53, "c": 5.042}, "minus_measured": {"volume": 2.78, "a": 0.175, "c": 0.093}, "volume_above_measured_percent": 10.3, "vCPU_hours": 0.052, "longest_run": "PBE relaxation (3 atoms, 5×5×5 k-mesh, 8 steps): 13 s on 4 vCPUs (Intel Xeon)"}, {"method": "PBEsol", "program": "dft", "values": {"volume": 24.13, "a": 4.04, "c": 5.12}, "minus_measured": {"volume": -2.97, "a": -0.315, "c": 0.171}, "volume_above_measured_percent": -11.0, "vCPU_hours": 0.087, "longest_run": "PBEsol relaxation (3 atoms, 486 k-points, 7 steps): 25 s on 4 vCPUs (Intel Xeon)"}, {"method": "revPBE", "program": "dft", "caution": "Some of these results are doubtful; see the notes after them.", "values": {"volume": 63.56}, "minus_measured": {"volume": 36.46}, "volume_above_measured_percent": 134.6, "vCPU_hours": 0.097, "longest_run": "revPBE relaxation (3 atoms, 5×5×5 k-mesh, 20 steps): 47 s on 4 vCPUs (Intel Xeon)"}, {"method": "RPBE", "program": "dft", "caution": "Some of these results are doubtful; see the notes after them.", "values": {"volume": 54.27, "a": 6.129, "c": 5.004}, "minus_measured": {"volume": 27.17, "a": 1.774, "c": 0.055}, "volume_above_measured_percent": 100.3, "vCPU_hours": 0.078, "longest_run": "RPBE relaxation (3 atoms, 5×5×5 k-mesh, 15 steps): 36 s on 4 vCPUs (Intel Xeon)"}], "GGAs with dispersion forces": [{"method": "PBE+D3", "program": "dft", "values": {"volume": 24.5, "a": 4.068, "c": 5.128}, "minus_measured": {"volume": -2.6, "a": -0.287, "c": 0.179}, "volume_above_measured_percent": -9.6, "vCPU_hours": 0.089, "longest_run": "PBE+D3 relaxation (3 atoms, 486 k-points, 6 steps): 21 s on 4 vCPUs (Intel Xeon)"}, {"method": "revPBE+D3", "program": "dft", "values": {"volume": 23.35, "a": 3.965, "c": 5.146}, "minus_measured": {"volume": -3.75, "a": -0.39, "c": 0.197}, "volume_above_measured_percent": -13.8, "vCPU_hours": 0.12, "longest_run": "revPBE+D3 relaxation (3 atoms, 800 k-points, 7 steps): 34 s on 4 vCPUs (Intel Xeon)"}], "meta-GGAs": [{"method": "r²SCAN", "program": "dft", "values": {"volume": 29.27, "a": 4.507, "c": 4.991}, "minus_measured": {"volume": 2.17, "a": 0.152, "c": 0.042}, "volume_above_measured_percent": 8.0, "vCPU_hours": 0.07, "longest_run": "r²SCAN relaxation (3 atoms, 5×5×5 k-mesh, 7 steps): 17 s on 4 vCPUs (Intel Xeon)"}, {"method": "r²SCAN+D3", "program": "dft", "values": {"volume": 27.11, "a": 4.325, "c": 5.021}, "minus_measured": {"volume": 0.01, "a": -0.03, "c": 0.072}, "volume_above_measured_percent": 0.1, "vCPU_hours": 0.12, "longest_run": "r²SCAN+D3 relaxation (3 atoms, 486 k-points, 6 steps): 33 s on 4 vCPUs (Intel Xeon)"}, {"method": "r²SCAN+D4", "program": "dft", "values": {"volume": 27.52, "a": 4.36, "c": 5.015}, "minus_measured": {"volume": 0.42, "a": 0.005, "c": 0.066}, "volume_above_measured_percent": 1.6, "vCPU_hours": 0.12, "longest_run": "r²SCAN+D4 relaxation (3 atoms, 5×5×5 k-mesh, 10 steps): 28 s on 4 vCPUs (Intel Xeon)"}, {"method": "r²SCAN+rVV10", "program": "dft", "values": {"volume": 26.84, "a": 4.296, "c": 5.037}, "minus_measured": {"volume": -0.26, "a": -0.059, "c": 0.088}, "volume_above_measured_percent": -0.9, "vCPU_hours": 0.16, "longest_run": "r²SCAN+rVV10 relaxation (3 atoms, 5×5×5 k-mesh, 8 steps): 41 s on 4 vCPUs (Intel Xeon)"}], "hybrid functionals": [{"method": "B3LYP", "program": "dft", "caution": "Some of these results are doubtful; see the notes after them.", "values": {"volume": 41.56, "a": 5.389, "c": 4.958}, "minus_measured": {"volume": 14.46, "a": 1.034, "c": 0.009}, "volume_above_measured_percent": 53.4, "vCPU_hours": 0.56, "longest_run": "B3LYP relaxation (3 atoms, 4×4×4 k-mesh, 10 steps): 66 s on 16 vCPUs (AMD EPYC)"}, {"method": "HSE06", "program": "dft", "caution": "Some of these results are doubtful; see the notes after them.", "values": {"volume": 33.16, "a": 4.849, "c": 4.885}, "minus_measured": {"volume": 6.06, "a": 0.494, "c": -0.064}, "volume_above_measured_percent": 22.4, "vCPU_hours": 0.45, "longest_run": "HSE06 relaxation (3 atoms, 4×4×4 k-mesh, 7 steps): 58 s on 16 vCPUs (AMD EPYC)"}, {"method": "HSE06+D3", "program": "dft", "values": {"volume": 25.24, "a": 4.194, "c": 4.972}, "minus_measured": {"volume": -1.86, "a": -0.161, "c": 0.023}, "volume_above_measured_percent": -6.8, "vCPU_hours": 0.58, "longest_run": "HSE06 single point with band energies (3 atoms, 243 k-points, bands at 5 k-points): 52 s on 16 vCPUs (AMD EPYC)"}, {"method": "HSEsol", "program": "dft", "values": {"volume": 26.75, "a": 4.333, "c": 4.936}, "minus_measured": {"volume": -0.35, "a": -0.022, "c": -0.013}, "volume_above_measured_percent": -1.3, "vCPU_hours": 0.61, "longest_run": "HSEsol relaxation (3 atoms, 4×4×4 k-mesh, 7 steps): 74 s on 16 vCPUs (Intel Xeon)"}, {"method": "PBE0", "program": "dft", "caution": "Some of these results are doubtful; see the notes after them.", "values": {"volume": 33.05, "a": 4.846, "c": 4.876}, "minus_measured": {"volume": 5.95, "a": 0.491, "c": -0.073}, "volume_above_measured_percent": 22.0, "vCPU_hours": 0.38, "longest_run": "PBE0 relaxation (3 atoms, 4×4×4 k-mesh, 7 steps): 42 s on 16 vCPUs (AMD EPYC)"}, {"method": "r²SCAN0", "program": "dft", "values": {"volume": 30.85, "a": 4.683, "c": 4.873}, "minus_measured": {"volume": 3.75, "a": 0.328, "c": -0.076}, "volume_above_measured_percent": 13.8, "vCPU_hours": 0.33, "longest_run": "r²SCAN0 relaxation (3 atoms, 4×4×4 k-mesh, 8 steps): 41 s on 16 vCPUs (AMD EPYC)"}, {"method": "r²SCANh", "program": "dft", "values": {"volume": 29.99, "a": 4.587, "c": 4.938}, "minus_measured": {"volume": 2.89, "a": 0.232, "c": -0.011}, "volume_above_measured_percent": 10.7, "vCPU_hours": 0.3, "longest_run": "r²SCANh relaxation (3 atoms, 4×4×4 k-mesh, 6 steps): 27 s on 16 vCPUs (AMD EPYC)"}]}, "notes_on_the_results": {"notes_on_several_methods": [{"methods": ["BLYP", "revPBE", "RPBE", "B3LYP"], "note": "Its relaxation moved far from the starting structure, so its bonding may differ from the real crystal's."}, {"methods": ["BLYP", "revPBE", "RPBE", "B3LYP", "HSE06", "PBE0"], "note": "Its layers, chains or molecules are all but unbound in this functional, so its volume probably depends on where the relaxation stopped."}]}}